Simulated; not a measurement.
{"formula": "LiTaO3", "space_group": "R3c", "property": "permittivity and refractive index", "units": {}, "notes": ["A static permittivity can change greatly with temperature where a phonon is soft.", "An index that is measured with visible or near-infrared light lies above its long-wavelength limit, and the more so the nearer the light is to the gap.", "The starting structure is a measured one from the Crystallography Open Database, with 10 atoms in the primitive cell.", "A method without structure_from relaxed the crystal itself. Its time sums all of its runs on this crystal, with any search of magnetic orders. A method with structure_from starts from that ground state, whose runs its time leaves out, and so does one with relaxed_again_from, which then relaxes the crystal by its own method. Runs on elements and free atoms, which many crystals share, are mostly left out too. Machines differ, so like runs' times can differ severalfold. K-points are counted before symmetry."], "measured": [{"quantity": "static permittivity in the basal plane", "value": 41.7, "conditions": "in the basal plane, at constant strain, at about 296 K, from the permittivity at constant stress, on a single crystal", "source": "Kushibiki et al., Journal of Applied Physics, 2002"}, {"quantity": "refractive index along c", "value": 2.111, "conditions": "for light of 2,000 nm polarised along c, by minimum deviation in a prism, on a single crystal", "source": "Bond, Journal of Applied Physics, 1965"}, {"quantity": "refractive index in the basal plane", "value": 2.107, "conditions": "for light of 2,000 nm polarised in the basal plane, by minimum deviation in a prism, on a single crystal", "source": "Bond, Journal of Applied Physics, 1965"}], "calculated": {"hybrid functionals": [{"method": "r²SCAN with independent particles and HSE06's gap, at 589 nm", "program": "dft", "structure_from": "r²SCAN", "calculation": "an absorption spectrum", "qualified_as": {"refractive index": "a mean over directions; not at the measured wavelength"}, "values": {"refractive index": 2.13}, "vCPU_hours": 0.21, "longest_run": "r²SCAN single point with independent-particle optics (10 atoms, 196 k-points, 36 empty bands): 2.0 min on 4 vCPUs (AMD EPYC)", "time_is_shared_with": ["r²SCAN with independent particles and HSE06's gap, at long wavelengths"]}, {"method": "r²SCAN with independent particles and HSE06's gap, at long wavelengths", "program": "dft", "structure_from": "r²SCAN", "calculation": "an absorption spectrum", "qualified_as": {"refractive index": "a mean over directions"}, "values": {"refractive index": 2.08}, "vCPU_hours": 0.21, "longest_run": "r²SCAN single point with independent-particle optics (10 atoms, 196 k-points, 36 empty bands): 2.0 min on 4 vCPUs (AMD EPYC)", "time_is_shared_with": ["r²SCAN with independent particles and HSE06's gap, at 589 nm"]}]}}